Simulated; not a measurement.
{"formula": "Cs3Sb2I9", "space_group": "P-3m1", "property": "cell", "units": {"volume": "Å³ per atom", "a": "Å", "c": "Å"}, "notes": ["The measured volume is a single paper's, mostly at room temperature, and other papers' can differ from it by 1 or 2%.", "A calculated cell leaves out zero-point and thermal expansion, unless its method names them.", "The starting structure is a measured one from the Crystallography Open Database, with 14 atoms in the primitive cell.", "A method without structure_from relaxed the crystal itself. Its time sums all of its runs on this crystal, with any search of magnetic orders. A method with structure_from starts from that ground state, whose runs its time leaves out, and so does one with relaxed_again_from, which then relaxes the crystal by its own method. Runs on elements and free atoms, which many crystals share, are mostly left out too. Machines differ, so like runs' times can differ severalfold. K-points are counted before symmetry."], "measured": [{"quantity": "volume", "value": 45.73, "conditions": "at an unlisted temperature", "source": "Zhurnal Strukturnoi Khimii 40, 705, 1999; COD 1520793"}, {"quantity": "a", "value": 8.435, "conditions": "at an unlisted temperature", "source": "Zhurnal Strukturnoi Khimii 40, 705, 1999; COD 1520793"}, {"quantity": "c", "value": 10.39, "conditions": "at an unlisted temperature", "source": "Zhurnal Strukturnoi Khimii 40, 705, 1999; COD 1520793"}], "calculated": {"the local density approximation": [{"method": "LDA", "program": "our DFT code", "values": {"volume": 41.58, "a": 8.159, "c": 10.098}, "minus_measured": {"volume": -4.15, "a": -0.276, "c": -0.292}, "volume_above_measured_percent": -9.1, "vCPU_hours": 0.36, "longest_run": "Our DFT code, LDA single point with band energies (14 atoms, 18 k-points, bands at 35 k-points): 1.9 min on 4 vCPUs (Intel Xeon)"}], "GGAs": [{"method": "AM05", "program": "VASP 6.6.1", "values": {"volume": 47.94, "a": 8.578, "c": 10.532}, "minus_measured": {"volume": 2.21, "a": 0.143, "c": 0.142}, "volume_above_measured_percent": 4.8}, {"method": "BLYP", "program": "our DFT code", "values": {"volume": 56.81, "a": 9.013, "c": 11.305}, "minus_measured": {"volume": 11.08, "a": 0.578, "c": 0.915}, "volume_above_measured_percent": 24.2, "vCPU_hours": 0.34, "longest_run": "Our DFT code, BLYP single point (14 atoms, 18 k-points, spin-polarised): 76 s on 4 vCPUs (Intel Xeon)"}, {"method": "PBE", "program": "VASP 6.6.1", "values": {"volume": 49.43, "a": 8.663, "c": 10.648}, "minus_measured": {"volume": 3.7, "a": 0.228, "c": 0.258}, "volume_above_measured_percent": 8.1}, {"method": "PBE", "program": "our DFT code", "values": {"volume": 49.59, "a": 8.672, "c": 10.659}, "minus_measured": {"volume": 3.86, "a": 0.237, "c": 0.269}, "volume_above_measured_percent": 8.4, "vCPU_hours": 0.28, "longest_run": "Our DFT code, PBE single point with band energies (14 atoms, 18 k-points, bands at 23 k-points): 99 s on 4 vCPUs (Intel Xeon)"}, {"method": "PBEsol", "program": "our DFT code", "values": {"volume": 44.38, "a": 8.343, "c": 10.307}, "minus_measured": {"volume": -1.35, "a": -0.092, "c": -0.083}, "volume_above_measured_percent": -2.9, "vCPU_hours": 0.47, "longest_run": "Our DFT code, PBEsol single point with band energies (14 atoms, 18 k-points, bands at 35 k-points): 1.9 min on 4 vCPUs (Intel Xeon)"}, {"method": "PBEsol", "program": "VASP 6.6.1", "values": {"volume": 44.42, "a": 8.348, "c": 10.304}, "minus_measured": {"volume": -1.31, "a": -0.087, "c": -0.086}, "volume_above_measured_percent": -2.9}, {"method": "revPBE", "program": "our DFT code", "values": {"volume": 56.26, "a": 8.993, "c": 11.246}, "minus_measured": {"volume": 10.53, "a": 0.558, "c": 0.856}, "volume_above_measured_percent": 23.0, "vCPU_hours": 0.55, "longest_run": "Our DFT code, revPBE relaxation (14 atoms, 18 k-points, 12 steps): 3.4 min on 4 vCPUs (Intel Xeon)"}, {"method": "RPBE", "program": "our DFT code", "values": {"volume": 56.99, "a": 9.06, "c": 11.224}, "minus_measured": {"volume": 11.26, "a": 0.625, "c": 0.834}, "volume_above_measured_percent": 24.6, "vCPU_hours": 0.39, "longest_run": "Our DFT code, RPBE relaxation (14 atoms, 18 k-points, 10 steps): 3.0 min on 4 vCPUs (Intel Xeon)"}], "GGAs with dispersion forces": [{"method": "BEEF-vdW", "program": "VASP 6.6.1", "values": {"volume": 51.23, "a": 8.765, "c": 10.781}, "minus_measured": {"volume": 5.5, "a": 0.33, "c": 0.391}, "volume_above_measured_percent": 12.0}, {"method": "optB86b-vdW", "program": "VASP 6.6.1", "values": {"volume": 45.0, "a": 8.38, "c": 10.36}, "minus_measured": {"volume": -0.73, "a": -0.055, "c": -0.03}, "volume_above_measured_percent": -1.6}, {"method": "optB88-vdW", "program": "VASP 6.6.1", "values": {"volume": 45.76, "a": 8.425, "c": 10.421}, "minus_measured": {"volume": 0.03, "a": -0.01, "c": 0.031}, "volume_above_measured_percent": 0.1}, {"method": "PBE+D3", "program": "our DFT code", "values": {"volume": 45.27, "a": 8.397, "c": 10.379}, "minus_measured": {"volume": -0.46, "a": -0.038, "c": -0.011}, "volume_above_measured_percent": -1.0, "vCPU_hours": 0.25, "longest_run": "Our DFT code, PBE+D3 single point with band energies (14 atoms, 18 k-points, bands at 23 k-points): 92 s on 4 vCPUs (Intel Xeon)"}, {"method": "rev-vdW-DF2", "program": "VASP 6.6.1", "values": {"volume": 45.28, "a": 8.397, "c": 10.382}, "minus_measured": {"volume": -0.45, "a": -0.038, "c": -0.008}, "volume_above_measured_percent": -1.0}, {"method": "revPBE+D3", "program": "our DFT code", "values": {"volume": 45.84, "a": 8.435, "c": 10.414}, "minus_measured": {"volume": 0.11, "a": 0.0, "c": 0.024}, "volume_above_measured_percent": 0.2, "vCPU_hours": 0.5, "longest_run": "Our DFT code, revPBE+D3 relaxation (14 atoms, 18 k-points, 6 steps): 95 s on 4 vCPUs (Intel Xeon)"}, {"method": "rVV10", "program": "VASP 6.6.1", "values": {"volume": 45.91, "a": 8.427, "c": 10.45}, "minus_measured": {"volume": 0.18, "a": -0.008, "c": 0.06}, "volume_above_measured_percent": 0.4}, {"method": "vdW-DF-cx", "program": "VASP 6.6.1", "values": {"volume": 44.65, "a": 8.36, "c": 10.329}, "minus_measured": {"volume": -1.08, "a": -0.075, "c": -0.061}, "volume_above_measured_percent": -2.4}, {"method": "vdW-DF2", "program": "VASP 6.6.1", "values": {"volume": 50.62, "a": 8.709, "c": 10.787}, "minus_measured": {"volume": 4.89, "a": 0.274, "c": 0.397}, "volume_above_measured_percent": 10.7}, {"method": "vdW-DF3-opt2", "program": "VASP 6.6.1", "values": {"volume": 44.58, "a": 8.351, "c": 10.333}, "minus_measured": {"volume": -1.15, "a": -0.084, "c": -0.057}, "volume_above_measured_percent": -2.5}], "meta-GGAs": [{"method": "LAK", "program": "VASP 6.6.1", "values": {"volume": 48.15, "a": 8.567, "c": 10.606}, "minus_measured": {"volume": 2.42, "a": 0.132, "c": 0.216}, "volume_above_measured_percent": 5.3}, {"method": "MS2", "program": "VASP 6.6.1", "values": {"volume": 47.01, "a": 8.517, "c": 10.476}, "minus_measured": {"volume": 1.28, "a": 0.082, "c": 0.086}, "volume_above_measured_percent": 2.8, "notes_on_the_results": {"notes": ["With the PAW file Sb_sv_GW, MS2's forces can be rough on this run's grid, so the atoms' positions and the cell may be slightly off, and with them the gap and its edges' k-points."]}}, {"method": "revTPSS", "program": "VASP 6.6.1", "values": {"volume": 47.78, "a": 8.566, "c": 10.528}, "minus_measured": {"volume": 2.05, "a": 0.131, "c": 0.138}, "volume_above_measured_percent": 4.5}, {"method": "r²SCAN", "program": "our DFT code", "values": {"volume": 47.51, "a": 8.546, "c": 10.518}, "minus_measured": {"volume": 1.78, "a": 0.111, "c": 0.128}, "volume_above_measured_percent": 3.9, "vCPU_hours": 0.24, "longest_run": "Our DFT code, r²SCAN relaxation (14 atoms, 18 k-points, 7 steps): 35 s on 4 vCPUs (Intel Xeon 6975P-C)"}, {"method": "r²SCAN", "program": "VASP 6.6.1", "values": {"volume": 47.45, "a": 8.541, "c": 10.513}, "minus_measured": {"volume": 1.72, "a": 0.106, "c": 0.123}, "volume_above_measured_percent": 3.8}, {"method": "r²SCAN", "program": "ABINIT 10.8.3", "values": {"volume": 47.48, "a": 8.543, "c": 10.516}, "minus_measured": {"volume": 1.75, "a": 0.108, "c": 0.126}, "volume_above_measured_percent": 3.8}, {"method": "r²SCAN+D3", "program": "our DFT code", "values": {"volume": 45.82, "a": 8.436, "c": 10.409}, "minus_measured": {"volume": 0.09, "a": 0.001, "c": 0.019}, "volume_above_measured_percent": 0.2, "vCPU_hours": 0.28, "longest_run": "Our DFT code, r²SCAN+D3 single point (14 atoms, 18 k-points, spin-polarised): 1.7 min on 4 vCPUs (Intel Xeon)"}, {"method": "r²SCAN+D4", "program": "our DFT code", "values": {"volume": 46.33, "a": 8.469, "c": 10.443}, "minus_measured": {"volume": 0.6, "a": 0.034, "c": 0.053}, "volume_above_measured_percent": 1.3, "vCPU_hours": 0.29, "longest_run": "Our DFT code, r²SCAN+D4 single point (14 atoms, 18 k-points, spin-polarised): 99 s on 4 vCPUs (Intel Xeon)"}, {"method": "r²SCAN+rVV10", "program": "our DFT code", "values": {"volume": 45.13, "a": 8.39, "c": 10.364}, "minus_measured": {"volume": -0.6, "a": -0.045, "c": -0.026}, "volume_above_measured_percent": -1.3, "vCPU_hours": 0.2, "longest_run": "Our DFT code, r²SCAN+rVV10 single point with band energies (14 atoms, 18 k-points, bands at 35 k-points): 46 s on 4 vCPUs (Intel Xeon Platinum 8488C)"}, {"method": "r²SCAN-L", "program": "VASP 6.6.1", "values": {"volume": 47.08, "a": 8.515, "c": 10.497}, "minus_measured": {"volume": 1.35, "a": 0.08, "c": 0.107}, "volume_above_measured_percent": 2.9}, {"method": "SCAN", "program": "VASP 6.6.1", "values": {"volume": 46.56, "a": 8.484, "c": 10.456}, "minus_measured": {"volume": 0.83, "a": 0.049, "c": 0.066}, "volume_above_measured_percent": 1.8}], "hybrid functionals": [{"method": "B3LYP", "program": "our DFT code", "values": {"volume": 53.8, "a": 8.906, "c": 10.964}, "minus_measured": {"volume": 8.07, "a": 0.471, "c": 0.574}, "volume_above_measured_percent": 17.7, "vCPU_hours": 0.78, "longest_run": "Our DFT code, r²SCAN single point with band energies (14 atoms, 18 k-points, bands at 8 k-points): 82 s on 4 vCPUs (Intel Xeon)"}, {"method": "HSE06", "program": "our DFT code", "values": {"volume": 48.53, "a": 8.619, "c": 10.562}, "minus_measured": {"volume": 2.8, "a": 0.184, "c": 0.172}, "volume_above_measured_percent": 6.1, "vCPU_hours": 1.3, "longest_run": "Our DFT code, HSE06 relaxation (14 atoms, 9 k-points, 7 steps): 2.2 min on 16 vCPUs (Intel Xeon)"}, {"method": "HSE06", "program": "VASP 6.6.1", "values": {"volume": 48.22, "a": 8.629, "c": 10.47}, "minus_measured": {"volume": 2.49, "a": 0.194, "c": 0.08}, "volume_above_measured_percent": 5.4}, {"method": "HSE06+D3", "program": "our DFT code", "values": {"volume": 43.44, "a": 8.284, "c": 10.233}, "minus_measured": {"volume": -2.29, "a": -0.151, "c": -0.157}, "volume_above_measured_percent": -5.0, "vCPU_hours": 1.1, "longest_run": "Our DFT code, HSE06+D3 relaxation (14 atoms, 18 k-points, 7 steps): 1.7 min on 16 vCPUs (AMD EPYC)"}, {"method": "HSEsol", "program": "our DFT code", "values": {"volume": 44.9, "a": 8.386, "c": 10.321}, "minus_measured": {"volume": -0.83, "a": -0.049, "c": -0.069}, "volume_above_measured_percent": -1.8, "vCPU_hours": 1.9, "H100_GPU_hours": 0.00083, "longest_run": "Our DFT code, HSEsol relaxation (14 atoms, 9 k-points, 7 steps): 3.6 min on 16 vCPUs (AMD EPYC 9R45)"}, {"method": "PBE0", "program": "our DFT code", "values": {"volume": 48.49, "a": 8.617, "c": 10.557}, "minus_measured": {"volume": 2.76, "a": 0.182, "c": 0.167}, "volume_above_measured_percent": 6.0, "vCPU_hours": 1.3, "longest_run": "Our DFT code, PBE0 relaxation (14 atoms, 9 k-points, 7 steps): 2.5 min on 16 vCPUs (Intel Xeon)"}, {"method": "r²SCAN0", "program": "our DFT code", "values": {"volume": 47.15, "a": 8.527, "c": 10.482}, "minus_measured": {"volume": 1.42, "a": 0.092, "c": 0.092}, "volume_above_measured_percent": 3.1, "vCPU_hours": 0.99, "longest_run": "Our DFT code, r²SCAN single point with band energies (14 atoms, 18 k-points, bands at 21 k-points): 98 s on 4 vCPUs (Intel Xeon)"}, {"method": "r²SCANh", "program": "our DFT code", "values": {"volume": 47.34, "a": 8.538, "c": 10.5}, "minus_measured": {"volume": 1.61, "a": 0.103, "c": 0.11}, "volume_above_measured_percent": 3.5, "vCPU_hours": 0.83, "longest_run": "Our DFT code, r²SCANh relaxation (14 atoms, 9 k-points, 6 steps): 69 s on 16 vCPUs (Intel Xeon)"}]}, "without_a_value": [{"methods": ["OFR2 in VASP"], "why": "Our set-up doesn't run it."}]}